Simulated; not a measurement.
{"formula": "Y2O3", "space_group": "Ia-3", "property": "thermal conductivity of the lattice", "units": {"thermal conductivity of the lattice": "W/(m K)"}, "notes": ["Defects scatter too, so a real sample's value tends to lie below a perfect crystal's.", "The starting structure is a measured one from the Crystallography Open Database, with 40 atoms in the primitive cell.", "A method without structure_from relaxed the crystal itself. Its time sums all of its runs on this crystal, with any search of magnetic orders. A method with structure_from starts from that ground state, whose runs its time leaves out, and so does one with relaxed_again_from, which then relaxes the crystal by its own method. Runs on elements and free atoms, which many crystals share, are mostly left out too. Machines differ, so like runs' times can differ severalfold. K-points are counted before symmetry."], "measured": [{"quantity": "thermal conductivity of the lattice", "value": 14.8, "conditions": "with 0.02 wt.% of CaO added, at room temperature, from laser-flash thermal diffusivity, on a transparent ceramic", "source": "Yin et al., Materials, 2021"}], "calculated": {"other methods": [{"method": "Slack's formula on r²SCAN's elastic constants, at 300 K", "program": "dft", "structure_from": "r²SCAN", "calculation": "Christoffel's equation for sound", "notes": ["This is Slack's formula, with a Grüneisen parameter that is only guessed from Poisson's ratio. No scattering of phonons was calculated, and it is often over twofold off."], "values": {"thermal conductivity of the lattice": 3.49}, "minus_measured": {"thermal conductivity of the lattice": -11.31}, "vCPU_hours": 0.69, "longest_run": "r²SCAN relaxation in a fixed cell for the elastic constants (40 atoms, 32 k-points, 5 steps): 76 s on 16 vCPUs (Intel Xeon)"}]}}